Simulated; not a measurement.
{"formula": "BN", "space_group": "F-43m", "property": "formation and cohesive energy", "units": {"cohesive energy": "eV per atom"}, "notes": ["A measured cohesive energy includes spin–orbit coupling, which usually lowers it, and which matters only with heavier elements. Zero-point motion, which a calculated one leaves out, lowers it too, unless that has been taken out.", "The measured volume is a single paper's, mostly at room temperature, and other papers' can differ from it by 1 or 2%.", "The starting structure is a measured one from the Crystallography Open Database, with 2 atoms in the primitive cell.", "A method without structure_from relaxed the crystal itself. Its time sums all of its runs on this crystal, with any search of magnetic orders. A method with structure_from starts from that ground state, whose runs its time leaves out, and so does one with relaxed_again_from, which then relaxes the crystal by its own method. Runs on elements and free atoms, which many crystals share, are mostly left out too. Machines differ, so like runs' times can differ severalfold. K-points are counted before symmetry."], "measured": [{"quantity": "cohesive energy", "value": 6.76, "conditions": "with the zero-point energy taken out", "source": "quoted by Jana and Śmiga, arXiv:2611.38481, 2026"}], "calculated": {"meta-GGAs": [{"method": "r²SCAN", "program": "our DFT code", "values": {"cohesive energy": 6.81}, "minus_measured": {"cohesive energy": 0.05}, "volume_above_measured_percent": -0.4, "vCPU_hours": 0.011, "longest_run": "Our DFT code, r²SCAN single point (2 atoms, 9×9×9 k-mesh, spin-polarised): 3 s on 4 vCPUs (Intel Xeon)"}, {"method": "r²SCAN", "program": "VASP 6.6.1", "values": {"cohesive energy": 6.77}, "minus_measured": {"cohesive energy": 0.01}, "volume_above_measured_percent": -0.4}, {"method": "r²SCAN+rVV10", "program": "our DFT code", "values": {"cohesive energy": 6.94}, "minus_measured": {"cohesive energy": 0.18}, "volume_above_measured_percent": -0.7, "vCPU_hours": 0.02, "longest_run": "Our DFT code, r²SCAN+rVV10 single point (2 atoms, 9×9×9 k-mesh, spin-polarised): 9 s on 4 vCPUs (Intel Xeon)"}]}}